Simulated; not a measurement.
{"formula": "TiBr4", "space_group": "Pa-3", "property": "formation and cohesive energy", "units": {"formation energy": "eV per atom", "cohesive energy": "eV per atom"}, "notes": ["A measured enthalpy of formation is usually for about 298 K, and from the elements in their standard states. It includes zero-point motion and the heat that the compound and its elements take up from 0 K, which a calculated formation energy leaves out.", "The measured volume is a single paper's, mostly at room temperature, and other papers' can differ from it by 1 or 2%.", "The starting structure is a measured one from the Crystallography Open Database, with 40 atoms in the primitive cell.", "A method without structure_from relaxed the crystal itself. Its time sums all of its runs on this crystal, with any search of magnetic orders. A method with structure_from starts from that ground state, whose runs its time leaves out, and so does one with relaxed_again_from, which then relaxes the crystal by its own method. Runs on elements and free atoms, which many crystals share, are mostly left out too. Machines differ, so like runs' times can differ severalfold. K-points are counted before symmetry."], "caution": "Some of these results are doubtful; see the notes after them.", "measured": [{"quantity": "enthalpy of formation", "value": -1.278, "conditions": "at 298 K, by direct combination calorimetry, taken here to be of the form with space group Pa-3", "source": "quoted by Johnson et al., Journal of Research of the National Bureau of Standards Section A: Physics and Chemistry, 1959", "remark": "Measured enthalpies take bromine as liquid, and the calculation as solid."}, {"quantity": "cohesive energy", "value": 3.19, "conditions": "as an enthalpy, which we made from the first enthalpy of formation above and the elements' measured enthalpies of atomisation at 298 K", "source": "for the elements, Cox et al., CODATA Key Values for Thermodynamics, 1989", "remark": "Vibrations, and the free atoms' spin–orbit coupling, usually put such a value below the cohesive energy that is calculated without them, most of all with light or with heavy elements."}], "calculated": {"learned potentials": [{"method": "MACE-MPA-0 (a learned potential that was trained on PBE), at its own relaxed structure and not DFT's", "program": "UPET 0.3.1; MACE 0.3.16; ASE 3.30", "values": {"formation energy": -1.233}, "minus_measured": {"formation energy": 0.045}, "vCPU_hours": 0.63, "longest_run": "The learned potentials MACE-MPA-0, PET-MAD, PET-OMat and PET-OMATPES, relaxation in each (40 atoms): 80 s on 4 vCPUs (AMD EPYC)", "time_is_shared_with": ["PET-MAD", "PET-OMATPES", "PET-OMat"]}, {"method": "PET-MAD (a learned potential that was trained on r²SCAN), at its own relaxed structure and not DFT's", "program": "UPET 0.3.1; MACE 0.3.16; ASE 3.30", "values": {"formation energy": -1.375}, "minus_measured": {"formation energy": -0.097}, "vCPU_hours": 0.63, "longest_run": "The learned potentials MACE-MPA-0, PET-MAD, PET-OMat and PET-OMATPES, relaxation in each (40 atoms): 80 s on 4 vCPUs (AMD EPYC)", "time_is_shared_with": ["PET-OMATPES", "PET-OMat", "MACE-MPA-0"]}, {"method": "PET-OMat (a learned potential that was trained on PBE), at its own relaxed structure and not DFT's", "program": "UPET 0.3.1; MACE 0.3.16; ASE 3.30", "values": {"formation energy": -1.241}, "minus_measured": {"formation energy": 0.037}, "vCPU_hours": 0.63, "longest_run": "The learned potentials MACE-MPA-0, PET-MAD, PET-OMat and PET-OMATPES, relaxation in each (40 atoms): 80 s on 4 vCPUs (AMD EPYC)", "time_is_shared_with": ["PET-MAD", "PET-OMATPES", "MACE-MPA-0"]}, {"method": "PET-OMATPES (a learned potential that was trained on r²SCAN), at its own relaxed structure and not DFT's", "program": "UPET 0.3.1; MACE 0.3.16; ASE 3.30", "values": {"formation energy": -1.366}, "minus_measured": {"formation energy": -0.088}, "vCPU_hours": 0.63, "longest_run": "The learned potentials MACE-MPA-0, PET-MAD, PET-OMat and PET-OMATPES, relaxation in each (40 atoms): 80 s on 4 vCPUs (AMD EPYC)", "time_is_shared_with": ["PET-MAD", "PET-OMat", "MACE-MPA-0"]}], "the local density approximation": [{"method": "LDA", "program": "our DFT code", "notes": ["Its PAW files were made for PBE, and in tests two programs' LDA formation energies typically differed by 0.01 eV per atom, and by 0.02 in oxides."], "values": {"formation energy": -1.117}, "minus_measured": {"formation energy": 0.161}, "volume_above_measured_percent": -13.9, "vCPU_hours": 0.21, "longest_run": "Our DFT code, LDA single point (40 atoms, 2×2×2 k-mesh, spin-polarised): 23 s on 4 vCPUs (AMD EPYC)"}], "GGAs": [{"method": "BLYP", "program": "our DFT code", "caution": "Some of these results are doubtful; see the notes after them.", "values": {"formation energy": -1.387}, "minus_measured": {"formation energy": -0.109}, "volume_above_measured_percent": 515.4, "vCPU_hours": 2.1, "longest_run": "Our DFT code, BLYP relaxation (40 atoms, 2×2×2 k-mesh, 25 steps): 5.0 min on 16 vCPUs (Intel Xeon)"}, {"method": "PBE", "program": "VASP 6.6.1", "caution": "Some of these results are doubtful; see the notes after them.", "values": {"formation energy": -1.239}, "minus_measured": {"formation energy": 0.039}, "volume_above_measured_percent": 36.5}, {"method": "PBE", "program": "our DFT code", "caution": "Some of these results are doubtful; see the notes after them.", "values": {"formation energy": -1.241}, "minus_measured": {"formation energy": 0.037}, "volume_above_measured_percent": 36.5, "vCPU_hours": 0.41, "longest_run": "Our DFT code, PBE relaxation (40 atoms, 2×2×2 k-mesh, 8 steps): 40 s on 16 vCPUs (Intel Xeon)"}, {"method": "PBEsol", "program": "our DFT code", "values": {"formation energy": -1.157}, "minus_measured": {"formation energy": 0.121}, "volume_above_measured_percent": 3.8, "vCPU_hours": 0.21, "longest_run": "Our DFT code, PBEsol single point (40 atoms, 2×2×2 k-mesh, spin-polarised): 24 s on 4 vCPUs (AMD EPYC)"}, {"method": "PBEsol", "program": "VASP 6.6.1", "values": {"formation energy": -1.156}, "minus_measured": {"formation energy": 0.122}, "volume_above_measured_percent": 3.4}, {"method": "revPBE", "program": "our DFT code", "caution": "Some of these results are doubtful; see the notes after them.", "values": {"formation energy": -1.308}, "minus_measured": {"formation energy": -0.03}, "volume_above_measured_percent": 117.7, "vCPU_hours": 0.43, "longest_run": "Our DFT code, revPBE relaxation (40 atoms, 2×2×2 k-mesh, 14 steps): 34 s on 16 vCPUs (AMD EPYC)"}, {"method": "RPBE", "program": "our DFT code", "caution": "Some of these results are doubtful; see the notes after them.", "values": {"formation energy": -1.31}, "minus_measured": {"formation energy": -0.032}, "volume_above_measured_percent": 72.5, "vCPU_hours": 0.33, "longest_run": "Our DFT code, RPBE relaxation (40 atoms, 2×2×2 k-mesh, 9 steps): 25 s on 16 vCPUs (AMD EPYC)"}], "GGAs with dispersion forces": [{"method": "BEEF-vdW", "program": "VASP 6.6.1", "values": {"formation energy": -1.268}, "minus_measured": {"formation energy": 0.01}, "volume_above_measured_percent": 16.8}, {"method": "optB86b-vdW", "program": "VASP 6.6.1", "values": {"formation energy": -1.182}, "minus_measured": {"formation energy": 0.096}, "volume_above_measured_percent": -4.0}, {"method": "optB88-vdW", "program": "VASP 6.6.1", "values": {"formation energy": -1.222}, "minus_measured": {"formation energy": 0.056}, "volume_above_measured_percent": -3.7}, {"method": "PBE+D3", "program": "our DFT code", "values": {"formation energy": -1.138}, "minus_measured": {"formation energy": 0.14}, "volume_above_measured_percent": -3.2, "vCPU_hours": 0.21, "longest_run": "Our DFT code, PBE+D3 single point (40 atoms, 2×2×2 k-mesh, spin-polarised): 23 s on 4 vCPUs (AMD EPYC)"}, {"method": "rev-vdW-DF2", "program": "VASP 6.6.1", "values": {"formation energy": -1.188}, "minus_measured": {"formation energy": 0.09}, "volume_above_measured_percent": -3.2}, {"method": "revPBE+D3", "program": "our DFT code", "values": {"formation energy": -1.107}, "minus_measured": {"formation energy": 0.171}, "volume_above_measured_percent": -6.5, "vCPU_hours": 0.33, "longest_run": "Our DFT code, revPBE+D3 relaxation (40 atoms, 2×2×2 k-mesh, 6 steps): 31 s on 16 vCPUs (Intel Xeon)"}, {"method": "rVV10", "program": "VASP 6.6.1", "values": {"formation energy": -1.167}, "minus_measured": {"formation energy": 0.111}, "volume_above_measured_percent": -5.4}, {"method": "vdW-DF-cx", "program": "VASP 6.6.1", "values": {"formation energy": -1.166}, "minus_measured": {"formation energy": 0.112}, "volume_above_measured_percent": -0.2}, {"method": "vdW-DF2", "program": "VASP 6.6.1", "values": {"formation energy": -1.29}, "minus_measured": {"formation energy": -0.012}, "volume_above_measured_percent": 5.4}, {"method": "vdW-DF3-opt2", "program": "VASP 6.6.1", "values": {"formation energy": -1.175}, "minus_measured": {"formation energy": 0.103}, "volume_above_measured_percent": -6.1}, {"method": "BEEF-vdW, with its ensemble's spread", "program": "VASP 6.6.1", "relaxed_again_from": "r²SCAN+rVV10", "uncertainty_of_the_calculation": {"formation energy": 0.09}, "values": {"formation energy": -1.268}, "minus_measured": {"formation energy": 0.01}}], "meta-GGAs": [{"method": "LAK", "program": "VASP 6.6.1", "values": {"formation energy": -1.347}, "minus_measured": {"formation energy": -0.069}, "volume_above_measured_percent": -1.7, "notes_on_the_results": {"notes": ["Its formation energy is from ω-Ti (space group P6/mmm, ferrimagnetic in LAK, unlike the real metal; LAK puts this form 16 meV per atom lower than hcp Ti) and solid Br₂ (space group Cmce)."]}}, {"method": "MS2", "program": "VASP 6.6.1", "values": {"formation energy": -1.234}, "minus_measured": {"formation energy": 0.044}, "volume_above_measured_percent": 12.6}, {"method": "OFR2", "program": "VASP 6.6.1", "notes": ["In our tests this functional took one or more elements, which it isn't run on, to energies that seem too low by over 0.1 eV per atom. A compound could do the same."], "values": {"formation energy": -1.243}, "minus_measured": {"formation energy": 0.035}, "volume_above_measured_percent": -3.5}, {"method": "r²SCAN", "program": "our DFT code", "values": {"formation energy": -1.374, "cohesive energy": 3.38}, "minus_measured": {"formation energy": -0.096, "cohesive energy": 0.19}, "volume_above_measured_percent": 6.2, "vCPU_hours": 0.44, "longest_run": "Our DFT code, r²SCAN single point (40 atoms, 2×2×2 k-mesh, spin-polarised): 38 s on 16 vCPUs (Intel Xeon)", "notes_on_the_results": {"notes": ["Its formation energy is from ω-Ti (space group P6/mmm, lower in r²SCAN than its usual form) and solid Br₂ (space group Cmce)."]}}, {"method": "r²SCAN", "program": "VASP 6.6.1", "values": {"formation energy": -1.38, "cohesive energy": 3.37}, "minus_measured": {"formation energy": -0.102, "cohesive energy": 0.18}, "volume_above_measured_percent": 6.0, "notes_on_the_results": {"notes": ["Its formation energy is from ω-Ti (space group P6/mmm, lower in r²SCAN than its usual form) and solid Br₂ (space group Cmce)."]}}, {"method": "r²SCAN", "program": "ABINIT 10.8.3", "values": {"formation energy": -1.377}, "minus_measured": {"formation energy": -0.099}, "volume_above_measured_percent": 8.9, "notes_on_the_results": {"notes": ["Its formation energy is from ω-Ti (space group P6/mmm, lower in r²SCAN than its usual form) and solid Br₂ (space group Cmce)."]}}, {"method": "r²SCAN+D3", "program": "our DFT code", "values": {"formation energy": -1.331}, "minus_measured": {"formation energy": -0.053}, "volume_above_measured_percent": -2.5, "vCPU_hours": 0.35, "longest_run": "Our DFT code, r²SCAN+D3 relaxation (40 atoms, 2×2×2 k-mesh, 6 steps): 35 s on 16 vCPUs (Intel Xeon)"}, {"method": "r²SCAN+D4", "program": "our DFT code", "values": {"formation energy": -1.367}, "minus_measured": {"formation energy": -0.089}, "volume_above_measured_percent": -0.7, "vCPU_hours": 0.24, "longest_run": "Our DFT code, r²SCAN+D4 single point with band energies (40 atoms, 2×2×2 k-mesh, bands at 18 k-points): 17 s on 16 vCPUs (AMD EPYC)"}, {"method": "r²SCAN+rVV10", "program": "our DFT code", "values": {"formation energy": -1.333, "cohesive energy": 3.5}, "minus_measured": {"formation energy": -0.055, "cohesive energy": 0.31}, "volume_above_measured_percent": -4.7, "vCPU_hours": 0.52, "longest_run": "Our DFT code, r²SCAN+rVV10 single point (40 atoms, 2×2×2 k-mesh, spin-polarised): 38 s on 16 vCPUs (Intel Xeon)", "notes_on_the_results": {"notes": ["Its formation energy is from ω-Ti (space group P6/mmm, lower in r²SCAN+rVV10 than its usual form) and solid Br₂ (space group Cmce)."]}}, {"method": "r²SCAN-L", "program": "VASP 6.6.1", "notes": ["In our tests this functional took one or more elements, which it isn't run on, to energies that seem too low by over 0.1 eV per atom. A compound could do the same."], "values": {"formation energy": -1.322}, "minus_measured": {"formation energy": -0.044}, "volume_above_measured_percent": 2.9}, {"method": "SCAN", "program": "VASP 6.6.1", "values": {"formation energy": -1.341}, "minus_measured": {"formation energy": -0.063}, "volume_above_measured_percent": 2.3, "notes_on_the_results": {"notes": ["Its formation energy is from ω-Ti (space group P6/mmm, ferrimagnetic in SCAN, unlike the real metal; SCAN puts this form 27 meV per atom lower than hcp Ti) and solid Br₂ (space group Cmce)."]}}], "hybrid functionals": [{"method": "B3LYP", "program": "our DFT code", "caution": "Some of these results are doubtful; see the notes after them.", "values": {}, "minus_measured": {}, "volume_above_measured_percent": 394.3, "vCPU_hours": 4.6, "longest_run": "Our DFT code, B3LYP relaxation (40 atoms, 4 k-points, 19 steps): 5.8 min on 32 vCPUs (AMD EPYC)"}, {"method": "HSE06", "program": "our DFT code", "caution": "Some of these results are doubtful; see the notes after them.", "values": {"formation energy": -1.361}, "minus_measured": {"formation energy": -0.083}, "volume_above_measured_percent": 32.8, "vCPU_hours": 1.6, "longest_run": "Our DFT code, HSE06 relaxation (40 atoms, 4 k-points, 7 steps): 77 s on 32 vCPUs (AMD EPYC)", "notes_on_the_results": {"notes": ["Its formation energy is from ω-Ti (space group P6/mmm, ferrimagnetic in the lowest state that our search found in HSE06, unlike the real metal; HSE06 puts this form 38 meV per atom lower than hcp Ti) and solid Br₂ (space group Cmce)."]}}, {"method": "HSE06", "program": "VASP 6.6.1", "caution": "Some of these results are doubtful; see the notes after them.", "values": {"formation energy": -1.362}, "minus_measured": {"formation energy": -0.084}, "volume_above_measured_percent": 31.0, "notes_on_the_results": {"notes": ["Its formation energy is from ω-Ti (space group P6/mmm, antiferromagnetic in the lowest state that our search found in HSE06, unlike the real metal; HSE06 puts this form 54 meV per atom lower than hcp Ti) and solid Br₂ (space group Cmce)."]}}, {"method": "HSE06+D3", "program": "our DFT code", "values": {"formation energy": -1.238}, "minus_measured": {"formation energy": 0.04}, "volume_above_measured_percent": -6.5, "vCPU_hours": 1.1, "longest_run": "Our DFT code, r²SCAN+rVV10 single point (40 atoms, 2×2×2 k-mesh, spin-polarised): 38 s on 16 vCPUs (Intel Xeon)", "notes_on_the_results": {"notes": ["Its formation energy is from ω-Ti (space group P6/mmm, ferrimagnetic in the lowest state that our search found in HSE06+D3, unlike the real metal; HSE06+D3 puts this form 37 meV per atom lower than hcp Ti) and solid Br₂ (space group Cmce)."]}}, {"method": "HSEsol", "program": "our DFT code", "values": {"formation energy": -1.316}, "minus_measured": {"formation energy": -0.038}, "volume_above_measured_percent": 6.5, "vCPU_hours": 3.3, "longest_run": "Our DFT code, HSEsol relaxation (40 atoms, 4 k-points, 4 steps): 3.8 min on 32 vCPUs (AMD EPYC)", "notes_on_the_results": {"notes": ["Its formation energy is from ω-Ti (space group P6/mmm, ferrimagnetic in the lowest state that our search found in HSEsol, unlike the real metal; HSEsol puts this form 27 meV per atom lower than hcp Ti) and solid Br₂ (space group Cmce)."]}}, {"method": "PBE0", "program": "our DFT code", "caution": "Some of these results are doubtful; see the notes after them.", "values": {}, "minus_measured": {}, "volume_above_measured_percent": 33.5, "vCPU_hours": 1.6, "longest_run": "Our DFT code, PBE0 relaxation (40 atoms, 4 k-points, 7 steps): 83 s on 32 vCPUs (AMD EPYC)"}, {"method": "r²SCAN0", "program": "our DFT code", "values": {}, "minus_measured": {}, "volume_above_measured_percent": 6.4, "vCPU_hours": 1.2, "longest_run": "Our DFT code, r²SCAN0 relaxation (40 atoms, 4 k-points, 3 steps): 72 s on 32 vCPUs (Intel Xeon)"}, {"method": "r²SCANh", "program": "our DFT code", "values": {}, "minus_measured": {}, "volume_above_measured_percent": 6.3, "vCPU_hours": 1.0, "longest_run": "Our DFT code, r²SCANh relaxation (40 atoms, 4 k-points, 3 steps): 58 s on 32 vCPUs (AMD EPYC)"}]}, "without_a_value": [{"methods": ["AM05 in VASP", "revTPSS in VASP"], "why": "It gave no result. It was stopped before it finished."}, {"methods": ["AFQMC on cohesion"], "why": "Our set-up doesn't run it: Its cell has over 96 electrons to be walked, which is too many for the memory that a run is given here, in the larger basis that a cohesive energy needs."}, {"methods": ["diffusion Monte Carlo on cohesion"], "why": "Our set-up doesn't run it: The orbitals of this crystal for diffusion Monte Carlo could need more than the 108 GiB of memory that it is given here."}, {"methods": ["the RPA on formation and cohesion"], "why": "Our set-up doesn't run it: For the cell of this crystal, with 40 atoms in 1515 Å³, one of the RPA's runs could outlast the 20 hours on 32 vCPUs that a run is given here. The time also goes by a cell's electrons and its symmetry."}], "notes_on_the_results": {"notes_on_several_methods": [{"methods": ["BLYP", "revPBE", "RPBE", "B3LYP"], "note": "Its relaxation moved far from the starting structure, so its bonding may differ from the real crystal's."}, {"methods": ["BLYP", "PBE", "revPBE", "RPBE", "B3LYP", "HSE06", "PBE0"], "note": "Its layers, chains or molecules are all but unbound in this functional, so its volume probably depends on where the relaxation stopped."}]}}